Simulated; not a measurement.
{"formula": "PbBr2", "space_group": "Pnma", "property": "cell", "units": {"volume": "Å³ per atom", "a": "Å", "b": "Å", "c": "Å"}, "notes": ["The measured volume is a single paper's, mostly at room temperature, and other papers' can differ from it by 1 or 2%.", "A calculated cell leaves out zero-point and thermal expansion, unless its method names them.", "The starting structure is a measured one from the Crystallography Open Database, with 12 atoms in the primitive cell.", "A method without structure_from relaxed the crystal itself. Its time sums all of its runs on this crystal, with any search of magnetic orders. A method with structure_from starts from that ground state, whose runs its time leaves out, and so does one with relaxed_again_from, which then relaxes the crystal by its own method. Runs on elements and free atoms, which many crystals share, are mostly left out too. Machines differ, so like runs' times can differ severalfold. K-points are counted before symmetry."], "measured": [{"quantity": "volume", "value": 30.34, "conditions": "at an unlisted temperature", "source": "Wyckoff, Crystal Structures, volume 1, 1963; COD 9009196"}, {"quantity": "a", "value": 8.068, "conditions": "at an unlisted temperature", "source": "Wyckoff, Crystal Structures, volume 1, 1963; COD 9009196"}, {"quantity": "b", "value": 4.767, "conditions": "at an unlisted temperature", "source": "Wyckoff, Crystal Structures, volume 1, 1963; COD 9009196"}, {"quantity": "c", "value": 9.466, "conditions": "at an unlisted temperature", "source": "Wyckoff, Crystal Structures, volume 1, 1963; COD 9009196"}], "calculated": {"learned potentials": [{"method": "MACE-MPA-0 (a learned potential that was trained on PBE), at its own relaxed structure and not DFT's", "program": "UPET 0.3.1; MACE 0.3.16; ASE 3.30", "calculation": "a look by learned potentials", "values": {"volume": 40.26}, "minus_measured": {"volume": 9.92}, "vCPU_hours": 0.38, "longest_run": "The learned potentials MACE-MPA-0, PET-MAD, PET-OMat and PET-OMATPES, relaxation in each (12 atoms): 56 s on 4 vCPUs (AMD EPYC)", "time_is_shared_with": ["PET-MAD", "PET-OMATPES", "PET-OMat"]}, {"method": "PET-MAD (a learned potential that was trained on r²SCAN), at its own relaxed structure and not DFT's", "program": "UPET 0.3.1; MACE 0.3.16; ASE 3.30", "calculation": "a look by learned potentials", "values": {"volume": 31.6}, "minus_measured": {"volume": 1.26}, "vCPU_hours": 0.38, "longest_run": "The learned potentials MACE-MPA-0, PET-MAD, PET-OMat and PET-OMATPES, relaxation in each (12 atoms): 56 s on 4 vCPUs (AMD EPYC)", "time_is_shared_with": ["PET-OMATPES", "PET-OMat", "MACE-MPA-0"]}, {"method": "PET-OMat (a learned potential that was trained on PBE), at its own relaxed structure and not DFT's", "program": "UPET 0.3.1; MACE 0.3.16; ASE 3.30", "calculation": "a look by learned potentials", "qualified_as": {"volume": "in space group Cmce"}, "values": {"volume": 41.9}, "minus_measured": {"volume": 11.56}, "vCPU_hours": 0.38, "longest_run": "The learned potentials MACE-MPA-0, PET-MAD, PET-OMat and PET-OMATPES, relaxation in each (12 atoms): 56 s on 4 vCPUs (AMD EPYC)", "time_is_shared_with": ["PET-MAD", "PET-OMATPES", "MACE-MPA-0"]}, {"method": "PET-OMATPES (a learned potential that was trained on r²SCAN), at its own relaxed structure and not DFT's", "program": "UPET 0.3.1; MACE 0.3.16; ASE 3.30", "calculation": "a look by learned potentials", "values": {"volume": 31.55}, "minus_measured": {"volume": 1.21}, "vCPU_hours": 0.38, "longest_run": "The learned potentials MACE-MPA-0, PET-MAD, PET-OMat and PET-OMATPES, relaxation in each (12 atoms): 56 s on 4 vCPUs (AMD EPYC)", "time_is_shared_with": ["PET-MAD", "PET-OMat", "MACE-MPA-0"]}], "the local density approximation": [{"method": "LDA", "program": "our DFT code", "values": {"volume": 28.26, "a": 7.814, "b": 4.615, "c": 9.404}, "minus_measured": {"volume": -2.08, "a": -0.254, "b": -0.152, "c": -0.062}, "volume_above_measured_percent": -6.9, "vCPU_hours": 0.18, "longest_run": "Our DFT code, LDA relaxation (12 atoms, 45 k-points, 9 steps): 50 s on 4 vCPUs (Intel Xeon)"}], "GGAs": [{"method": "AM05", "program": "VASP 6.6.1", "values": {"volume": 57.95}, "minus_measured": {"volume": 27.61}, "volume_above_measured_percent": 91.0}, {"method": "BLYP", "program": "our DFT code", "values": {"volume": 60.52}, "minus_measured": {"volume": 30.18}, "volume_above_measured_percent": 99.5, "vCPU_hours": 0.38, "longest_run": "Our DFT code, BLYP relaxation, unconverged (12 atoms, 45 k-points, 30 steps): 3.4 min on 4 vCPUs (Intel Xeon)"}, {"method": "PBE", "program": "VASP 6.6.1", "values": {"volume": 42.42}, "minus_measured": {"volume": 12.08}, "volume_above_measured_percent": 39.8}, {"method": "PBE", "program": "our DFT code", "values": {"volume": 42.54}, "minus_measured": {"volume": 12.2}, "volume_above_measured_percent": 40.2, "vCPU_hours": 0.078, "longest_run": "Our DFT code, PBE relaxation (12 atoms, 45 k-points, 15 steps): 19 s on 4 vCPUs (AMD EPYC)"}, {"method": "PBEsol", "program": "our DFT code", "values": {"volume": 29.81, "a": 7.955, "b": 4.679, "c": 9.612}, "minus_measured": {"volume": -0.53, "a": -0.113, "b": -0.088, "c": 0.146}, "volume_above_measured_percent": -1.7, "vCPU_hours": 0.061, "longest_run": "Our DFT code, PBEsol relaxation (12 atoms, 45 k-points, 8 steps): 9 s on 4 vCPUs (AMD EPYC)"}, {"method": "PBEsol", "program": "VASP 6.6.1", "values": {"volume": 29.81, "a": 7.954, "b": 4.679, "c": 9.613}, "minus_measured": {"volume": -0.53, "a": -0.114, "b": -0.088, "c": 0.147}, "volume_above_measured_percent": -1.7}, {"method": "revPBE", "program": "our DFT code", "values": {"volume": 52.05}, "minus_measured": {"volume": 21.71}, "volume_above_measured_percent": 71.6, "vCPU_hours": 0.4, "longest_run": "Our DFT code, revPBE relaxation, unconverged (12 atoms, 45 k-points, 30 steps): 3.3 min on 4 vCPUs (Intel Xeon)"}, {"method": "RPBE", "program": "our DFT code", "values": {"volume": 48.08}, "minus_measured": {"volume": 17.74}, "volume_above_measured_percent": 58.5, "vCPU_hours": 0.21, "longest_run": "Our DFT code, RPBE relaxation, unconverged (12 atoms, 45 k-points, 30 steps): 1.9 min on 4 vCPUs (AMD EPYC)"}], "GGAs with dispersion forces": [{"method": "BEEF-vdW", "program": "VASP 6.6.1", "values": {"volume": 40.36}, "minus_measured": {"volume": 10.02}, "volume_above_measured_percent": 33.0}, {"method": "optB86b-vdW", "program": "VASP 6.6.1", "values": {"volume": 30.37, "a": 7.995, "b": 4.738, "c": 9.621}, "minus_measured": {"volume": 0.03, "a": -0.073, "b": -0.029, "c": 0.155}, "volume_above_measured_percent": 0.1}, {"method": "optB88-vdW", "program": "VASP 6.6.1", "values": {"volume": 31.02, "a": 8.058, "b": 4.766, "c": 9.693}, "minus_measured": {"volume": 0.68, "a": -0.01, "b": -0.001, "c": 0.227}, "volume_above_measured_percent": 2.2}, {"method": "PBE+D3", "program": "our DFT code", "values": {"volume": 30.42, "a": 7.998, "b": 4.739, "c": 9.631}, "minus_measured": {"volume": 0.08, "a": -0.07, "b": -0.028, "c": 0.165}, "volume_above_measured_percent": 0.3, "vCPU_hours": 0.18, "longest_run": "Our DFT code, PBE+D3 relaxation (12 atoms, 45 k-points, 10 steps): 43 s on 4 vCPUs (AMD EPYC)"}, {"method": "rev-vdW-DF2", "program": "VASP 6.6.1", "values": {"volume": 30.59, "a": 8.02, "b": 4.742, "c": 9.652}, "minus_measured": {"volume": 0.25, "a": -0.048, "b": -0.025, "c": 0.186}, "volume_above_measured_percent": 0.8}, {"method": "revPBE+D3", "program": "our DFT code", "values": {"volume": 30.17, "a": 7.959, "b": 4.756, "c": 9.563}, "minus_measured": {"volume": -0.17, "a": -0.109, "b": -0.011, "c": 0.097}, "volume_above_measured_percent": -0.6, "vCPU_hours": 0.13, "longest_run": "Our DFT code, revPBE+D3 relaxation (12 atoms, 45 k-points, 8 steps): 29 s on 4 vCPUs (AMD EPYC)"}, {"method": "rVV10", "program": "VASP 6.6.1", "values": {"volume": 31.38, "a": 8.083, "b": 4.792, "c": 9.723}, "minus_measured": {"volume": 1.04, "a": 0.015, "b": 0.025, "c": 0.257}, "volume_above_measured_percent": 3.4}, {"method": "vdW-DF-cx", "program": "VASP 6.6.1", "values": {"volume": 29.75, "a": 7.932, "b": 4.711, "c": 9.553}, "minus_measured": {"volume": -0.59, "a": -0.136, "b": -0.056, "c": 0.087}, "volume_above_measured_percent": -2.0}, {"method": "vdW-DF2", "program": "VASP 6.6.1", "values": {"volume": 34.63, "a": 8.369, "b": 4.905, "c": 10.125}, "minus_measured": {"volume": 4.29, "a": 0.301, "b": 0.138, "c": 0.659}, "volume_above_measured_percent": 14.2}, {"method": "vdW-DF3-opt2", "program": "VASP 6.6.1", "values": {"volume": 30.23, "a": 7.985, "b": 4.729, "c": 9.605}, "minus_measured": {"volume": -0.11, "a": -0.083, "b": -0.038, "c": 0.139}, "volume_above_measured_percent": -0.4}], "meta-GGAs": [{"method": "LAK", "program": "VASP 6.6.1", "values": {"volume": 33.15, "a": 8.3, "b": 4.833, "c": 9.915}, "minus_measured": {"volume": 2.81, "a": 0.232, "b": 0.066, "c": 0.449}, "volume_above_measured_percent": 9.3}, {"method": "MS2", "program": "VASP 6.6.1", "values": {"volume": 30.96, "a": 8.066, "b": 4.713, "c": 9.774}, "minus_measured": {"volume": 0.62, "a": -0.002, "b": -0.054, "c": 0.308}, "volume_above_measured_percent": 2.1}, {"method": "OFR2", "program": "VASP 6.6.1", "values": {"volume": 29.86, "a": 7.97, "b": 4.687, "c": 9.592}, "minus_measured": {"volume": -0.48, "a": -0.098, "b": -0.08, "c": 0.126}, "volume_above_measured_percent": -1.6}, {"method": "revTPSS", "program": "VASP 6.6.1", "values": {"volume": 30.75, "a": 8.025, "b": 4.752, "c": 9.677}, "minus_measured": {"volume": 0.41, "a": -0.043, "b": -0.015, "c": 0.211}, "volume_above_measured_percent": 1.4}, {"method": "r²SCAN", "program": "our DFT code", "values": {"volume": 31.56, "a": 8.151, "b": 4.738, "c": 9.808}, "minus_measured": {"volume": 1.22, "a": 0.083, "b": -0.029, "c": 0.342}, "volume_above_measured_percent": 4.0, "vCPU_hours": 0.16, "longest_run": "Our DFT code, r²SCAN single point with band energies (12 atoms, 45 k-points, bands at 56 k-points): 18 s on 16 vCPUs (AMD EPYC)"}, {"method": "r²SCAN", "program": "VASP 6.6.1", "values": {"volume": 31.51, "a": 8.142, "b": 4.74, "c": 9.798}, "minus_measured": {"volume": 1.17, "a": 0.074, "b": -0.027, "c": 0.332}, "volume_above_measured_percent": 3.9}, {"method": "r²SCAN", "program": "ABINIT 10.8.3", "values": {"volume": 31.53, "a": 8.142, "b": 4.743, "c": 9.798}, "minus_measured": {"volume": 1.19, "a": 0.074, "b": -0.024, "c": 0.332}, "volume_above_measured_percent": 3.9}, {"method": "r²SCAN+D3", "program": "our DFT code", "values": {"volume": 30.52, "a": 8.043, "b": 4.728, "c": 9.631}, "minus_measured": {"volume": 0.18, "a": -0.025, "b": -0.039, "c": 0.165}, "volume_above_measured_percent": 0.6, "vCPU_hours": 0.28, "longest_run": "Our DFT code, r²SCAN+D3 relaxation (12 atoms, 45 k-points, 7 steps): 76 s on 4 vCPUs (Intel Xeon)"}, {"method": "r²SCAN+D4", "program": "our DFT code", "values": {"volume": 30.77, "a": 8.069, "b": 4.732, "c": 9.67}, "minus_measured": {"volume": 0.43, "a": 0.001, "b": -0.035, "c": 0.204}, "volume_above_measured_percent": 1.4, "vCPU_hours": 0.25, "longest_run": "Our DFT code, r²SCAN+D4 relaxation (12 atoms, 45 k-points, 8 steps): 48 s on 4 vCPUs (AMD EPYC)"}, {"method": "r²SCAN+rVV10", "program": "our DFT code", "values": {"volume": 30.2, "a": 8.004, "b": 4.725, "c": 9.581}, "minus_measured": {"volume": -0.14, "a": -0.064, "b": -0.042, "c": 0.115}, "volume_above_measured_percent": -0.5, "vCPU_hours": 0.64, "longest_run": "Our DFT code, r²SCAN+rVV10 relaxation (12 atoms, 45 k-points, 10 steps): 63 s on 16 vCPUs (Intel Xeon)"}, {"method": "r²SCAN-L", "program": "VASP 6.6.1", "values": {"volume": 31.42, "a": 8.117, "b": 4.758, "c": 9.764}, "minus_measured": {"volume": 1.08, "a": 0.049, "b": -0.009, "c": 0.298}, "volume_above_measured_percent": 3.6}, {"method": "SCAN", "program": "VASP 6.6.1", "values": {"volume": 31.06, "a": 8.114, "b": 4.713, "c": 9.746}, "minus_measured": {"volume": 0.72, "a": 0.046, "b": -0.054, "c": 0.28}, "volume_above_measured_percent": 2.4}], "hybrid functionals": [{"method": "B3LYP", "program": "our DFT code", "values": {"volume": 61.03}, "minus_measured": {"volume": 30.69}, "volume_above_measured_percent": 101.2, "vCPU_hours": 6.6, "longest_run": "Our DFT code, B3LYP relaxation (12 atoms, 8 k-points, 33 steps): 15 min on 16 vCPUs (AMD EPYC)"}, {"method": "HSE06", "program": "our DFT code", "values": {"volume": 41.68}, "minus_measured": {"volume": 11.34}, "volume_above_measured_percent": 37.4, "vCPU_hours": 0.65, "longest_run": "Our DFT code, HSE06 relaxation (12 atoms, 8 k-points, 16 steps): 98 s on 16 vCPUs (AMD EPYC)"}, {"method": "HSE06", "program": "VASP 6.6.1", "values": {"volume": 32.38, "a": 8.224, "b": 4.705, "c": 10.043}, "minus_measured": {"volume": 2.04, "a": 0.156, "b": -0.062, "c": 0.577}, "volume_above_measured_percent": 6.7}, {"method": "HSE06+D3", "program": "our DFT code", "values": {"volume": 29.45, "a": 7.915, "b": 4.699, "c": 9.502}, "minus_measured": {"volume": -0.89, "a": -0.153, "b": -0.068, "c": 0.036}, "volume_above_measured_percent": -2.9, "vCPU_hours": 2.0, "longest_run": "Our DFT code, HSE06+D3 relaxation (12 atoms, 8 k-points, 6 steps): 4.2 min on 16 vCPUs (Intel Xeon)"}, {"method": "HSEsol", "program": "our DFT code", "values": {"volume": 30.09, "a": 7.984, "b": 4.687, "c": 9.647}, "minus_measured": {"volume": -0.25, "a": -0.084, "b": -0.08, "c": 0.181}, "volume_above_measured_percent": -0.8, "vCPU_hours": 2.0, "longest_run": "Our DFT code, HSEsol relaxation (12 atoms, 8 k-points, 8 steps): 5.4 min on 16 vCPUs (Intel Xeon)"}, {"method": "PBE0", "program": "our DFT code", "values": {"volume": 33.07, "a": 8.204, "b": 4.701, "c": 10.29}, "minus_measured": {"volume": 2.73, "a": 0.136, "b": -0.066, "c": 0.824}, "volume_above_measured_percent": 9.0, "vCPU_hours": 0.41, "longest_run": "Our DFT code, PBE0 relaxation (12 atoms, 8 k-points, 7 steps): 47 s on 16 vCPUs (AMD EPYC)"}, {"method": "r²SCAN0", "program": "our DFT code", "values": {"volume": 31.45, "a": 8.144, "b": 4.731, "c": 9.795}, "minus_measured": {"volume": 1.11, "a": 0.076, "b": -0.036, "c": 0.329}, "volume_above_measured_percent": 3.6, "vCPU_hours": 1.4, "longest_run": "Our DFT code, r²SCAN0 relaxation (12 atoms, 8 k-points, 6 steps): 2.3 min on 16 vCPUs (Intel Xeon)"}, {"method": "r²SCANh", "program": "our DFT code", "values": {"volume": 31.54, "a": 8.144, "b": 4.739, "c": 9.805}, "minus_measured": {"volume": 1.2, "a": 0.076, "b": -0.028, "c": 0.339}, "volume_above_measured_percent": 3.9, "vCPU_hours": 0.78, "longest_run": "Our DFT code, r²SCANh relaxation (12 atoms, 8 k-points, 4 steps): 75 s on 16 vCPUs (AMD EPYC)"}]}, "notes_on_the_results": {"notes_on_several_methods": [{"methods": ["AM05", "BLYP", "PBE", "revPBE", "RPBE", "BEEF-vdW", "B3LYP", "HSE06 in our DFT code"], "note": "Its relaxed structure has space group Cmce."}]}}